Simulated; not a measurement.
{"formula": "Zr2Ga", "space_group": "I4/mcm", "property": "cell", "units": {"volume": "Å³ per atom", "a": "Å", "c": "Å"}, "notes": ["The measured volume is a single paper's, mostly at room temperature, and other papers' can differ from it by 1 or 2%.", "A calculated cell leaves out zero-point and thermal expansion, unless its method names them.", "The starting structure is a measured one from the Crystallography Open Database, with 6 atoms in the primitive cell.", "Each ground state has the lowest of a few collinear magnetic orders, which needn't be the real crystal's.", "A method without structure_from relaxed the crystal itself. Its time sums all of its runs on this crystal, with any search of magnetic orders. A method with structure_from starts from that ground state, whose runs its time leaves out, and so does one with relaxed_again_from, which then relaxes the crystal by its own method. Runs on elements and free atoms, which many crystals share, are mostly left out too. Machines differ, so like runs' times can differ severalfold. K-points are counted before symmetry."], "measured": [{"quantity": "volume", "value": 20.39, "conditions": "at an unlisted temperature", "source": "Havinga et al., Journal of the Less-Common Metals 27, 169, 1972; COD 1524521"}, {"quantity": "a", "value": 6.708, "conditions": "at an unlisted temperature", "source": "Havinga et al., Journal of the Less-Common Metals 27, 169, 1972; COD 1524521"}, {"quantity": "c", "value": 5.437, "conditions": "at an unlisted temperature", "source": "Havinga et al., Journal of the Less-Common Metals 27, 169, 1972; COD 1524521"}], "calculated": {"learned potentials": [{"method": "MACE-MPA-0 (a learned potential that was trained on PBE), at its own relaxed structure and not DFT's", "program": "UPET 0.3.1; MACE 0.3.16; ASE 3.30", "calculation": "a look by learned potentials", "values": {"volume": 20.34}, "minus_measured": {"volume": -0.05}, "vCPU_hours": 0.27, "longest_run": "The learned potentials MACE-MPA-0, PET-MAD, PET-OMat and PET-OMATPES, relaxation in each (16 atoms): 29 s on 4 vCPUs (AMD EPYC)", "time_is_shared_with": ["PET-MAD", "PET-OMATPES", "PET-OMat"]}, {"method": "PET-MAD (a learned potential that was trained on r²SCAN), at its own relaxed structure and not DFT's", "program": "UPET 0.3.1; MACE 0.3.16; ASE 3.30", "calculation": "a look by learned potentials", "values": {"volume": 20.57}, "minus_measured": {"volume": 0.18}, "vCPU_hours": 0.27, "longest_run": "The learned potentials MACE-MPA-0, PET-MAD, PET-OMat and PET-OMATPES, relaxation in each (16 atoms): 29 s on 4 vCPUs (AMD EPYC)", "time_is_shared_with": ["PET-OMATPES", "PET-OMat", "MACE-MPA-0"]}, {"method": "PET-OMat (a learned potential that was trained on PBE), at its own relaxed structure and not DFT's", "program": "UPET 0.3.1; MACE 0.3.16; ASE 3.30", "calculation": "a look by learned potentials", "values": {"volume": 20.39}, "minus_measured": {"volume": 0.0}, "vCPU_hours": 0.27, "longest_run": "The learned potentials MACE-MPA-0, PET-MAD, PET-OMat and PET-OMATPES, relaxation in each (16 atoms): 29 s on 4 vCPUs (AMD EPYC)", "time_is_shared_with": ["PET-MAD", "PET-OMATPES", "MACE-MPA-0"]}, {"method": "PET-OMATPES (a learned potential that was trained on r²SCAN), at its own relaxed structure and not DFT's", "program": "UPET 0.3.1; MACE 0.3.16; ASE 3.30", "calculation": "a look by learned potentials", "values": {"volume": 20.33}, "minus_measured": {"volume": -0.06}, "vCPU_hours": 0.27, "longest_run": "The learned potentials MACE-MPA-0, PET-MAD, PET-OMat and PET-OMATPES, relaxation in each (16 atoms): 29 s on 4 vCPUs (AMD EPYC)", "time_is_shared_with": ["PET-MAD", "PET-OMat", "MACE-MPA-0"]}], "the local density approximation": [{"method": "LDA", "program": "our DFT code", "values": {"volume": 19.16, "a": 6.545, "c": 5.367}, "minus_measured": {"volume": -1.23, "a": -0.163, "c": -0.07}, "volume_above_measured_percent": -6.0, "magnetic_order": "none", "vCPU_hours": 0.19, "longest_run": "Our DFT code, LDA single point (6 atoms, 9×9×9 k-mesh): 44 s on 4 vCPUs (Intel Xeon)"}], "GGAs": [{"method": "BLYP", "program": "our DFT code", "values": {"volume": 21.25, "a": 6.787, "c": 5.535}, "minus_measured": {"volume": 0.86, "a": 0.079, "c": 0.098}, "volume_above_measured_percent": 4.2, "magnetic_order": "none", "vCPU_hours": 0.38, "longest_run": "Our DFT code, BLYP single point (12 atoms, 128 k-points, spin-polarised, light settings): 48 s on 4 vCPUs (Intel Xeon)"}, {"method": "PBE", "program": "VASP 6.6.1", "values": {"volume": 20.48, "a": 6.724, "c": 5.436}, "minus_measured": {"volume": 0.09, "a": 0.016, "c": -0.001}, "volume_above_measured_percent": 0.5, "magnetic_order": "none"}, {"method": "PBE", "program": "our DFT code", "values": {"volume": 20.48, "a": 6.711, "c": 5.456}, "minus_measured": {"volume": 0.09, "a": 0.003, "c": 0.019}, "volume_above_measured_percent": 0.4, "magnetic_order": "none", "vCPU_hours": 0.14, "longest_run": "Our DFT code, PBE single point (12 atoms, 128 k-points, spin-polarised, light settings): 16 s on 4 vCPUs (Intel Xeon)"}, {"method": "PBEsol", "program": "our DFT code", "values": {"volume": 19.71, "a": 6.62, "c": 5.397}, "minus_measured": {"volume": -0.68, "a": -0.088, "c": -0.04}, "volume_above_measured_percent": -3.3, "magnetic_order": "none", "vCPU_hours": 0.2, "longest_run": "Our DFT code, PBEsol single point (12 atoms, 128 k-points, spin-polarised, light settings): 21 s on 4 vCPUs (Intel Xeon)"}, {"method": "PBEsol", "program": "VASP 6.6.1", "values": {"volume": 19.71, "a": 6.631, "c": 5.381}, "minus_measured": {"volume": -0.68, "a": -0.077, "c": -0.056}, "volume_above_measured_percent": -3.3, "magnetic_order": "none"}, {"method": "revPBE", "program": "our DFT code", "values": {"volume": 20.83, "a": 6.753, "c": 5.481}, "minus_measured": {"volume": 0.44, "a": 0.045, "c": 0.044}, "volume_above_measured_percent": 2.2, "magnetic_order": "none", "vCPU_hours": 0.13, "longest_run": "Our DFT code, revPBE single point (12 atoms, 128 k-points, spin-polarised, light settings): 11 s on 4 vCPUs (Intel Xeon)"}, {"method": "RPBE", "program": "our DFT code", "values": {"volume": 20.96, "a": 6.769, "c": 5.49}, "minus_measured": {"volume": 0.57, "a": 0.061, "c": 0.053}, "volume_above_measured_percent": 2.8, "magnetic_order": "none", "vCPU_hours": 0.12, "longest_run": "Our DFT code, RPBE relaxation (6 atoms, 7×7×7 k-mesh, 7 steps): 8 s on 4 vCPUs (AMD EPYC)"}], "GGAs with dispersion forces": [{"method": "BEEF-vdW", "program": "VASP 6.6.1", "values": {"volume": 20.58, "a": 6.73, "c": 5.452}, "minus_measured": {"volume": 0.19, "a": 0.022, "c": 0.015}, "volume_above_measured_percent": 0.9, "magnetic_order": "none"}, {"method": "optB86b-vdW", "program": "VASP 6.6.1", "values": {"volume": 20.04, "a": 6.666, "c": 5.411}, "minus_measured": {"volume": -0.35, "a": -0.042, "c": -0.026}, "volume_above_measured_percent": -1.7, "magnetic_order": "none"}, {"method": "optB88-vdW", "program": "VASP 6.6.1", "values": {"volume": 20.31, "a": 6.694, "c": 5.438}, "minus_measured": {"volume": -0.08, "a": -0.014, "c": 0.001}, "volume_above_measured_percent": -0.4, "magnetic_order": "none"}, {"method": "PBE+D3", "program": "our DFT code", "values": {"volume": 19.73, "a": 6.625, "c": 5.395}, "minus_measured": {"volume": -0.66, "a": -0.083, "c": -0.042}, "volume_above_measured_percent": -3.2, "magnetic_order": "none", "vCPU_hours": 0.16, "longest_run": "Our DFT code, PBE+D3 single point (6 atoms, 256 k-points, spin-polarised, light settings): 44 s on 4 vCPUs (Intel Xeon)"}, {"method": "rev-vdW-DF2", "program": "VASP 6.6.1", "values": {"volume": 20.09, "a": 6.672, "c": 5.417}, "minus_measured": {"volume": -0.3, "a": -0.036, "c": -0.02}, "volume_above_measured_percent": -1.4, "magnetic_order": "none"}, {"method": "revPBE+D3", "program": "our DFT code", "values": {"volume": 19.45, "a": 6.595, "c": 5.365}, "minus_measured": {"volume": -0.94, "a": -0.113, "c": -0.072}, "volume_above_measured_percent": -4.6, "magnetic_order": "none", "vCPU_hours": 0.18, "longest_run": "Our DFT code, revPBE+D3 single point (6 atoms, 256 k-points, spin-polarised, light settings): 14 s on 4 vCPUs (Intel Xeon)"}, {"method": "rVV10", "program": "VASP 6.6.1", "values": {"volume": 20.75, "a": 6.748, "c": 5.468}, "minus_measured": {"volume": 0.36, "a": 0.04, "c": 0.031}, "volume_above_measured_percent": 1.8, "magnetic_order": "none"}, {"method": "vdW-DF-cx", "program": "VASP 6.6.1", "values": {"volume": 19.81, "a": 6.641, "c": 5.391}, "minus_measured": {"volume": -0.58, "a": -0.067, "c": -0.046}, "volume_above_measured_percent": -2.8, "magnetic_order": "none"}, {"method": "vdW-DF2", "program": "VASP 6.6.1", "values": {"volume": 21.66, "a": 6.824, "c": 5.58}, "minus_measured": {"volume": 1.27, "a": 0.116, "c": 0.143}, "volume_above_measured_percent": 6.2, "magnetic_order": "none"}, {"method": "vdW-DF3-opt2", "program": "VASP 6.6.1", "values": {"volume": 20.02, "a": 6.663, "c": 5.411}, "minus_measured": {"volume": -0.37, "a": -0.045, "c": -0.026}, "volume_above_measured_percent": -1.8, "magnetic_order": "none"}], "meta-GGAs": [{"method": "LAK", "program": "VASP 6.6.1", "values": {"volume": 21.49, "a": 6.82, "c": 5.544}, "minus_measured": {"volume": 1.1, "a": 0.112, "c": 0.107}, "volume_above_measured_percent": 5.4, "magnetic_order": "antiferromagnetic, undecided"}, {"method": "MS2", "program": "VASP 6.6.1", "values": {"volume": 20.07, "a": 6.676, "c": 5.404}, "minus_measured": {"volume": -0.32, "a": -0.032, "c": -0.033}, "volume_above_measured_percent": -1.6, "magnetic_order": "none"}, {"method": "OFR2", "program": "VASP 6.6.1", "values": {"volume": 20.06, "a": 6.676, "c": 5.4}, "minus_measured": {"volume": -0.33, "a": -0.032, "c": -0.037}, "volume_above_measured_percent": -1.6, "magnetic_order": "none"}, {"method": "revTPSS", "program": "VASP 6.6.1", "values": {"volume": 19.92, "a": 6.657, "c": 5.394}, "minus_measured": {"volume": -0.47, "a": -0.051, "c": -0.043}, "volume_above_measured_percent": -2.3, "magnetic_order": "none"}, {"method": "r²SCAN", "program": "our DFT code", "values": {"volume": 20.35, "a": 6.7, "c": 5.441}, "minus_measured": {"volume": -0.04, "a": -0.008, "c": 0.004}, "volume_above_measured_percent": -0.2, "magnetic_order": "none", "vCPU_hours": 0.18, "longest_run": "Our DFT code, r²SCAN single point (6 atoms, 256 k-points, spin-polarised, light settings): 25 s on 4 vCPUs (Intel Xeon)"}, {"method": "r²SCAN", "program": "VASP 6.6.1", "values": {"volume": 20.34, "a": 6.705, "c": 5.43}, "minus_measured": {"volume": -0.05, "a": -0.003, "c": -0.007}, "volume_above_measured_percent": -0.2, "magnetic_order": "none"}, {"method": "r²SCAN", "program": "ABINIT 10.8.3", "values": {"volume": 20.32, "a": 6.704, "c": 5.427}, "minus_measured": {"volume": -0.07, "a": -0.004, "c": -0.01}, "volume_above_measured_percent": -0.3, "magnetic_order": "none"}, {"method": "r²SCAN+D3", "program": "our DFT code", "values": {"volume": 20.02, "a": 6.66, "c": 5.416}, "minus_measured": {"volume": -0.37, "a": -0.048, "c": -0.021}, "volume_above_measured_percent": -1.8, "magnetic_order": "none", "vCPU_hours": 0.16, "longest_run": "Our DFT code, r²SCAN+D3 single point (6 atoms, 256 k-points, spin-polarised, light settings): 18 s on 4 vCPUs (Intel Xeon)"}, {"method": "r²SCAN+D4", "program": "our DFT code", "values": {"volume": 20.23, "a": 6.685, "c": 5.432}, "minus_measured": {"volume": -0.16, "a": -0.023, "c": -0.005}, "volume_above_measured_percent": -0.8, "magnetic_order": "none", "vCPU_hours": 0.17, "longest_run": "Our DFT code, r²SCAN+D4 relaxation (6 atoms, 7×7×7 k-mesh, 7 steps): 44 s on 4 vCPUs (Intel Xeon)"}, {"method": "r²SCAN+rVV10", "program": "our DFT code", "values": {"volume": 20.17, "a": 6.678, "c": 5.427}, "minus_measured": {"volume": -0.22, "a": -0.03, "c": -0.01}, "volume_above_measured_percent": -1.1, "magnetic_order": "none", "vCPU_hours": 0.17, "longest_run": "Our DFT code, r²SCAN+rVV10 single point (6 atoms, 256 k-points, spin-polarised, light settings): 16 s on 4 vCPUs (Intel Xeon)"}, {"method": "r²SCAN-L", "program": "VASP 6.6.1", "values": {"volume": 20.37, "a": 6.71, "c": 5.429}, "minus_measured": {"volume": -0.02, "a": 0.002, "c": -0.008}, "volume_above_measured_percent": -0.1, "magnetic_order": "none"}, {"method": "SCAN", "program": "VASP 6.6.1", "values": {"volume": 20.22, "a": 6.69, "c": 5.421}, "minus_measured": {"volume": -0.17, "a": -0.018, "c": -0.016}, "volume_above_measured_percent": -0.8, "magnetic_order": "none"}], "hybrid functionals": [{"method": "B3LYP", "program": "our DFT code", "values": {"volume": 20.87, "a": 6.767, "c": 5.47}, "minus_measured": {"volume": 0.48, "a": 0.059, "c": 0.033}, "volume_above_measured_percent": 2.4, "magnetic_order": "none", "vCPU_hours": 0.77, "longest_run": "Our DFT code, B3LYP relaxation (6 atoms, 5×5×5 k-mesh, 5 steps): 2.2 min on 16 vCPUs (Intel Xeon)"}, {"method": "HSE06", "program": "our DFT code", "values": {"volume": 20.36, "a": 6.711, "c": 5.425}, "minus_measured": {"volume": -0.03, "a": 0.003, "c": -0.012}, "volume_above_measured_percent": -0.1, "magnetic_order": "none", "vCPU_hours": 0.56, "longest_run": "Our DFT code, HSE06 relaxation (6 atoms, 5×5×5 k-mesh, 4 steps): 85 s on 16 vCPUs (AMD EPYC)"}, {"method": "HSE06", "program": "VASP 6.6.1", "values": {"volume": 20.36, "a": 6.703, "c": 5.439}, "minus_measured": {"volume": -0.03, "a": -0.005, "c": 0.002}, "volume_above_measured_percent": -0.1, "magnetic_order": "none"}, {"method": "HSE06+D3", "program": "our DFT code", "values": {"volume": 19.3, "a": 6.579, "c": 5.351}, "minus_measured": {"volume": -1.09, "a": -0.129, "c": -0.086}, "volume_above_measured_percent": -5.3, "magnetic_order": "none", "vCPU_hours": 0.47, "longest_run": "Our DFT code, HSE06+D3 relaxation (6 atoms, 5×5×5 k-mesh, 5 steps): 66 s on 16 vCPUs (AMD EPYC)"}, {"method": "HSEsol", "program": "our DFT code", "values": {"volume": 19.83, "a": 6.644, "c": 5.39}, "minus_measured": {"volume": -0.56, "a": -0.064, "c": -0.047}, "volume_above_measured_percent": -2.7, "magnetic_order": "none", "vCPU_hours": 0.52, "longest_run": "Our DFT code, HSEsol relaxation (6 atoms, 5×5×5 k-mesh, 5 steps): 75 s on 16 vCPUs (Intel Xeon)"}, {"method": "PBE0", "program": "our DFT code", "values": {"volume": 20.33, "a": 6.709, "c": 5.42}, "minus_measured": {"volume": -0.06, "a": 0.001, "c": -0.017}, "volume_above_measured_percent": -0.3, "magnetic_order": "none", "vCPU_hours": 1.2, "longest_run": "Our DFT code, PBE0 relaxation (6 atoms, 5×5×5 k-mesh, 4 steps): 3.8 min on 16 vCPUs (Intel Xeon)"}, {"method": "r²SCAN0", "program": "our DFT code", "values": {"volume": 20.3, "a": 6.705, "c": 5.419}, "minus_measured": {"volume": -0.09, "a": -0.003, "c": -0.018}, "volume_above_measured_percent": -0.4, "magnetic_order": "none", "vCPU_hours": 0.64, "longest_run": "Our DFT code, r²SCAN0 relaxation (6 atoms, 5×5×5 k-mesh, 4 steps): 1.7 min on 16 vCPUs (Intel Xeon)"}, {"method": "r²SCANh", "program": "our DFT code", "values": {"volume": 20.34, "a": 6.702, "c": 5.434}, "minus_measured": {"volume": -0.05, "a": -0.006, "c": -0.003}, "volume_above_measured_percent": -0.2, "magnetic_order": "none", "vCPU_hours": 0.58, "longest_run": "Our DFT code, r²SCANh relaxation (6 atoms, 5×5×5 k-mesh, 4 steps): 89 s on 16 vCPUs (AMD EPYC)"}]}, "without_a_value": [{"methods": ["AM05 in VASP"], "why": "It gave no result. The electrons did not reach self-consistency."}]}